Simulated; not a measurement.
{"formula": "Zr2Ga", "space_group": "I4/mcm", "property": "formation and cohesive energy", "units": {"formation energy": "eV per atom", "cohesive energy": "eV per atom"}, "notes": ["A measured enthalpy of formation is usually for about 298 K, and from the elements in their standard states. It includes zero-point motion and the heat that the compound and its elements take up from 0 K, which a calculated formation energy leaves out.", "The measured volume is a single paper's, mostly at room temperature, and other papers' can differ from it by 1 or 2%.", "The starting structure is a measured one from the Crystallography Open Database, with 6 atoms in the primitive cell.", "Each ground state has the lowest of a few collinear magnetic orders, which needn't be the real crystal's.", "A method without structure_from relaxed the crystal itself. Its time sums all of its runs on this crystal, with any search of magnetic orders. A method with structure_from starts from that ground state, whose runs its time leaves out, and so does one with relaxed_again_from, which then relaxes the crystal by its own method. Runs on elements and free atoms, which many crystals share, are mostly left out too. Machines differ, so like runs' times can differ severalfold. K-points are counted before symmetry."], "measured": [{"quantity": "enthalpy of formation", "value": -0.553, "conditions": "give or take 0.022, by direct synthesis calorimetry, taken here to be of the form with space group I4/mcm", "source": "Meschel and Kleppa, Journal of Alloys and Compounds, 2000"}, {"quantity": "cohesive energy", "value": 5.63, "conditions": "as an enthalpy, which we made from the first enthalpy of formation above and the elements' measured enthalpies of atomisation at 298 K", "source": "for the elements, McBride et al., NASA Glenn Coefficients for Calculating Thermodynamic Properties of Individual Species, 2002", "remark": "Vibrations, and the free atoms' spin–orbit coupling, usually put such a value below the cohesive energy that is calculated without them, most of all with light or with heavy elements."}], "calculated": {"learned potentials": [{"method": "MACE-MPA-0 (a learned potential that was trained on PBE), at its own relaxed structure and not DFT's", "program": "UPET 0.3.1; MACE 0.3.16; ASE 3.30", "values": {"formation energy": -0.473}, "minus_measured": {"formation energy": 0.08}, "vCPU_hours": 0.27, "longest_run": "The learned potentials MACE-MPA-0, PET-MAD, PET-OMat and PET-OMATPES, relaxation in each (16 atoms): 29 s on 4 vCPUs (AMD EPYC)", "time_is_shared_with": ["PET-MAD", "PET-OMATPES", "PET-OMat"]}, {"method": "PET-MAD (a learned potential that was trained on r²SCAN), at its own relaxed structure and not DFT's", "program": "UPET 0.3.1; MACE 0.3.16; ASE 3.30", "values": {"formation energy": -0.563}, "minus_measured": {"formation energy": -0.01}, "vCPU_hours": 0.27, "longest_run": "The learned potentials MACE-MPA-0, PET-MAD, PET-OMat and PET-OMATPES, relaxation in each (16 atoms): 29 s on 4 vCPUs (AMD EPYC)", "time_is_shared_with": ["PET-OMATPES", "PET-OMat", "MACE-MPA-0"]}, {"method": "PET-OMat (a learned potential that was trained on PBE), at its own relaxed structure and not DFT's", "program": "UPET 0.3.1; MACE 0.3.16; ASE 3.30", "values": {"formation energy": -0.461}, "minus_measured": {"formation energy": 0.092}, "vCPU_hours": 0.27, "longest_run": "The learned potentials MACE-MPA-0, PET-MAD, PET-OMat and PET-OMATPES, relaxation in each (16 atoms): 29 s on 4 vCPUs (AMD EPYC)", "time_is_shared_with": ["PET-MAD", "PET-OMATPES", "MACE-MPA-0"]}, {"method": "PET-OMATPES (a learned potential that was trained on r²SCAN), at its own relaxed structure and not DFT's", "program": "UPET 0.3.1; MACE 0.3.16; ASE 3.30", "values": {"formation energy": -0.53}, "minus_measured": {"formation energy": 0.023}, "vCPU_hours": 0.27, "longest_run": "The learned potentials MACE-MPA-0, PET-MAD, PET-OMat and PET-OMATPES, relaxation in each (16 atoms): 29 s on 4 vCPUs (AMD EPYC)", "time_is_shared_with": ["PET-MAD", "PET-OMat", "MACE-MPA-0"]}], "the local density approximation": [{"method": "LDA", "program": "our DFT code", "notes": ["Its PAW files were made for PBE, and in tests two programs' LDA formation energies typically differed by 0.01 eV per atom, and by 0.02 in oxides."], "values": {"formation energy": -0.509}, "minus_measured": {"formation energy": 0.044}, "volume_above_measured_percent": -6.0, "magnetic_order": "none", "vCPU_hours": 0.19, "longest_run": "Our DFT code, LDA single point (6 atoms, 9×9×9 k-mesh): 44 s on 4 vCPUs (Intel Xeon)"}], "GGAs": [{"method": "BLYP", "program": "our DFT code", "values": {"formation energy": -0.385}, "minus_measured": {"formation energy": 0.168}, "volume_above_measured_percent": 4.2, "magnetic_order": "none", "vCPU_hours": 0.38, "longest_run": "Our DFT code, BLYP single point (12 atoms, 128 k-points, spin-polarised, light settings): 48 s on 4 vCPUs (Intel Xeon)"}, {"method": "PBE", "program": "VASP 6.6.1", "values": {"formation energy": -0.472}, "minus_measured": {"formation energy": 0.081}, "volume_above_measured_percent": 0.5, "magnetic_order": "none"}, {"method": "PBE", "program": "our DFT code", "values": {"formation energy": -0.471}, "minus_measured": {"formation energy": 0.082}, "volume_above_measured_percent": 0.4, "magnetic_order": "none", "vCPU_hours": 0.14, "longest_run": "Our DFT code, PBE single point (12 atoms, 128 k-points, spin-polarised, light settings): 16 s on 4 vCPUs (Intel Xeon)"}, {"method": "PBEsol", "program": "our DFT code", "values": {"formation energy": -0.508}, "minus_measured": {"formation energy": 0.045}, "volume_above_measured_percent": -3.3, "magnetic_order": "none", "vCPU_hours": 0.2, "longest_run": "Our DFT code, PBEsol single point (12 atoms, 128 k-points, spin-polarised, light settings): 21 s on 4 vCPUs (Intel Xeon)"}, {"method": "PBEsol", "program": "VASP 6.6.1", "values": {"formation energy": -0.509}, "minus_measured": {"formation energy": 0.044}, "volume_above_measured_percent": -3.3, "magnetic_order": "none"}, {"method": "revPBE", "program": "our DFT code", "values": {"formation energy": -0.457}, "minus_measured": {"formation energy": 0.096}, "volume_above_measured_percent": 2.2, "magnetic_order": "none", "vCPU_hours": 0.13, "longest_run": "Our DFT code, revPBE single point (12 atoms, 128 k-points, spin-polarised, light settings): 11 s on 4 vCPUs (Intel Xeon)"}, {"method": "RPBE", "program": "our DFT code", "values": {"formation energy": -0.452}, "minus_measured": {"formation energy": 0.101}, "volume_above_measured_percent": 2.8, "magnetic_order": "none", "vCPU_hours": 0.12, "longest_run": "Our DFT code, RPBE relaxation (6 atoms, 7×7×7 k-mesh, 7 steps): 8 s on 4 vCPUs (AMD EPYC)"}], "GGAs with dispersion forces": [{"method": "BEEF-vdW", "program": "VASP 6.6.1", "values": {"formation energy": -0.45}, "minus_measured": {"formation energy": 0.103}, "volume_above_measured_percent": 0.9, "magnetic_order": "none"}, {"method": "optB86b-vdW", "program": "VASP 6.6.1", "values": {"formation energy": -0.487}, "minus_measured": {"formation energy": 0.066}, "volume_above_measured_percent": -1.7, "magnetic_order": "none"}, {"method": "optB88-vdW", "program": "VASP 6.6.1", "values": {"formation energy": -0.458}, "minus_measured": {"formation energy": 0.095}, "volume_above_measured_percent": -0.4, "magnetic_order": "none"}, {"method": "PBE+D3", "program": "our DFT code", "values": {"formation energy": -0.507}, "minus_measured": {"formation energy": 0.046}, "volume_above_measured_percent": -3.2, "magnetic_order": "none", "vCPU_hours": 0.16, "longest_run": "Our DFT code, PBE+D3 single point (6 atoms, 256 k-points, spin-polarised, light settings): 44 s on 4 vCPUs (Intel Xeon)"}, {"method": "rev-vdW-DF2", "program": "VASP 6.6.1", "values": {"formation energy": -0.479}, "minus_measured": {"formation energy": 0.074}, "volume_above_measured_percent": -1.4, "magnetic_order": "none"}, {"method": "revPBE+D3", "program": "our DFT code", "values": {"formation energy": -0.524}, "minus_measured": {"formation energy": 0.029}, "volume_above_measured_percent": -4.6, "magnetic_order": "none", "vCPU_hours": 0.18, "longest_run": "Our DFT code, revPBE+D3 single point (6 atoms, 256 k-points, spin-polarised, light settings): 14 s on 4 vCPUs (Intel Xeon)"}, {"method": "rVV10", "program": "VASP 6.6.1", "values": {"formation energy": -0.431}, "minus_measured": {"formation energy": 0.122}, "volume_above_measured_percent": 1.8, "magnetic_order": "none"}, {"method": "vdW-DF-cx", "program": "VASP 6.6.1", "values": {"formation energy": -0.504}, "minus_measured": {"formation energy": 0.049}, "volume_above_measured_percent": -2.8, "magnetic_order": "none"}, {"method": "vdW-DF2", "program": "VASP 6.6.1", "values": {"formation energy": -0.33}, "minus_measured": {"formation energy": 0.223}, "volume_above_measured_percent": 6.2, "magnetic_order": "none"}, {"method": "vdW-DF3-opt2", "program": "VASP 6.6.1", "values": {"formation energy": -0.482}, "minus_measured": {"formation energy": 0.071}, "volume_above_measured_percent": -1.8, "magnetic_order": "none"}, {"method": "BEEF-vdW, with its ensemble's spread", "program": "VASP 6.6.1", "relaxed_again_from": "r²SCAN", "uncertainty_of_the_calculation": {"formation energy": 0.08}, "values": {"formation energy": -0.45}, "minus_measured": {"formation energy": 0.103}}], "meta-GGAs": [{"method": "LAK", "program": "VASP 6.6.1", "values": {"formation energy": -0.529}, "minus_measured": {"formation energy": 0.024}, "volume_above_measured_percent": 5.4, "magnetic_order": "antiferromagnetic, undecided"}, {"method": "MS2", "program": "VASP 6.6.1", "values": {"formation energy": -0.536}, "minus_measured": {"formation energy": 0.017}, "volume_above_measured_percent": -1.6, "magnetic_order": "none"}, {"method": "OFR2", "program": "VASP 6.6.1", "notes": ["In our tests this functional took one or more elements, which it isn't run on, to energies that seem too low by over 0.1 eV per atom. A compound could do the same."], "values": {"formation energy": -0.517}, "minus_measured": {"formation energy": 0.036}, "volume_above_measured_percent": -1.6, "magnetic_order": "none"}, {"method": "revTPSS", "program": "VASP 6.6.1", "notes": ["In our tests this functional took one or more elements, which it isn't run on, to energies that seem too low by over 0.1 eV per atom. A compound could do the same."], "values": {"formation energy": -0.549}, "minus_measured": {"formation energy": 0.004}, "volume_above_measured_percent": -2.3, "magnetic_order": "none"}, {"method": "r²SCAN", "program": "our DFT code", "values": {"formation energy": -0.53, "cohesive energy": 5.27}, "minus_measured": {"formation energy": 0.023, "cohesive energy": -0.36}, "volume_above_measured_percent": -0.2, "magnetic_order": "none", "vCPU_hours": 0.18, "longest_run": "Our DFT code, r²SCAN single point (6 atoms, 256 k-points, spin-polarised, light settings): 25 s on 4 vCPUs (Intel Xeon)", "notes_on_the_results": {"notes": ["Its formation energy is from ω-Zr (space group P6/mmm, lower in r²SCAN than its usual form) and α-Ga (space group Cmce)."]}}, {"method": "r²SCAN", "program": "VASP 6.6.1", "values": {"formation energy": -0.532, "cohesive energy": 5.26}, "minus_measured": {"formation energy": 0.021, "cohesive energy": -0.37}, "volume_above_measured_percent": -0.2, "magnetic_order": "none", "notes_on_the_results": {"notes": ["Its formation energy is from ω-Zr (space group P6/mmm, lower in r²SCAN than its usual form) and α-Ga (space group Cmce)."]}}, {"method": "r²SCAN", "program": "ABINIT 10.8.3", "values": {"formation energy": -0.531}, "minus_measured": {"formation energy": 0.022}, "volume_above_measured_percent": -0.3, "magnetic_order": "none", "notes_on_the_results": {"notes": ["Its formation energy is from ω-Zr (space group P6/mmm, lower in r²SCAN than its usual form) and α-Ga (space group Cmce)."]}}, {"method": "r²SCAN+D3", "program": "our DFT code", "values": {"formation energy": -0.544}, "minus_measured": {"formation energy": 0.009}, "volume_above_measured_percent": -1.8, "magnetic_order": "none", "vCPU_hours": 0.16, "longest_run": "Our DFT code, r²SCAN+D3 single point (6 atoms, 256 k-points, spin-polarised, light settings): 18 s on 4 vCPUs (Intel Xeon)"}, {"method": "r²SCAN+D4", "program": "our DFT code", "values": {"formation energy": -0.527}, "minus_measured": {"formation energy": 0.026}, "volume_above_measured_percent": -0.8, "magnetic_order": "none", "vCPU_hours": 0.17, "longest_run": "Our DFT code, r²SCAN+D4 relaxation (6 atoms, 7×7×7 k-mesh, 7 steps): 44 s on 4 vCPUs (Intel Xeon)"}, {"method": "r²SCAN+rVV10", "program": "our DFT code", "values": {"formation energy": -0.541, "cohesive energy": 5.54}, "minus_measured": {"formation energy": 0.012, "cohesive energy": -0.09}, "volume_above_measured_percent": -1.1, "magnetic_order": "none", "vCPU_hours": 0.17, "longest_run": "Our DFT code, r²SCAN+rVV10 single point (6 atoms, 256 k-points, spin-polarised, light settings): 16 s on 4 vCPUs (Intel Xeon)", "notes_on_the_results": {"notes": ["Its formation energy is from ω-Zr (space group P6/mmm, lower in r²SCAN+rVV10 than its usual form) and α-Ga (space group Cmce)."]}}, {"method": "r²SCAN-L", "program": "VASP 6.6.1", "notes": ["In our tests this functional took one or more elements, which it isn't run on, to energies that seem too low by over 0.1 eV per atom. A compound could do the same."], "values": {"formation energy": -0.487}, "minus_measured": {"formation energy": 0.066}, "volume_above_measured_percent": -0.1, "magnetic_order": "none"}, {"method": "SCAN", "program": "VASP 6.6.1", "values": {"formation energy": -0.568}, "minus_measured": {"formation energy": -0.015}, "volume_above_measured_percent": -0.8, "magnetic_order": "none"}], "hybrid functionals": [{"method": "B3LYP", "program": "our DFT code", "values": {"formation energy": -0.446}, "minus_measured": {"formation energy": 0.107}, "volume_above_measured_percent": 2.4, "magnetic_order": "none", "vCPU_hours": 0.77, "longest_run": "Our DFT code, B3LYP relaxation (6 atoms, 5×5×5 k-mesh, 5 steps): 2.2 min on 16 vCPUs (Intel Xeon)"}, {"method": "HSE06", "program": "our DFT code", "values": {"formation energy": -0.524}, "minus_measured": {"formation energy": 0.029}, "volume_above_measured_percent": -0.1, "magnetic_order": "none", "vCPU_hours": 0.56, "longest_run": "Our DFT code, HSE06 relaxation (6 atoms, 5×5×5 k-mesh, 4 steps): 85 s on 16 vCPUs (AMD EPYC)"}, {"method": "HSE06", "program": "VASP 6.6.1", "values": {"formation energy": -0.526}, "minus_measured": {"formation energy": 0.027}, "volume_above_measured_percent": -0.1, "magnetic_order": "none"}, {"method": "HSE06+D3", "program": "our DFT code", "values": {"formation energy": -0.564}, "minus_measured": {"formation energy": -0.011}, "volume_above_measured_percent": -5.3, "magnetic_order": "none", "vCPU_hours": 0.47, "longest_run": "Our DFT code, HSE06+D3 relaxation (6 atoms, 5×5×5 k-mesh, 5 steps): 66 s on 16 vCPUs (AMD EPYC)"}, {"method": "HSEsol", "program": "our DFT code", "values": {"formation energy": -0.54}, "minus_measured": {"formation energy": 0.013}, "volume_above_measured_percent": -2.7, "magnetic_order": "none", "vCPU_hours": 0.52, "longest_run": "Our DFT code, HSEsol relaxation (6 atoms, 5×5×5 k-mesh, 5 steps): 75 s on 16 vCPUs (Intel Xeon)"}, {"method": "PBE0", "program": "our DFT code", "values": {"formation energy": -0.526}, "minus_measured": {"formation energy": 0.027}, "volume_above_measured_percent": -0.3, "magnetic_order": "none", "vCPU_hours": 1.2, "longest_run": "Our DFT code, PBE0 relaxation (6 atoms, 5×5×5 k-mesh, 4 steps): 3.8 min on 16 vCPUs (Intel Xeon)"}, {"method": "r²SCAN0", "program": "our DFT code", "values": {"formation energy": -0.559}, "minus_measured": {"formation energy": -0.006}, "volume_above_measured_percent": -0.4, "magnetic_order": "none", "vCPU_hours": 0.64, "longest_run": "Our DFT code, r²SCAN0 relaxation (6 atoms, 5×5×5 k-mesh, 4 steps): 1.7 min on 16 vCPUs (Intel Xeon)"}, {"method": "r²SCANh", "program": "our DFT code", "values": {"formation energy": -0.545}, "minus_measured": {"formation energy": 0.008}, "volume_above_measured_percent": -0.2, "magnetic_order": "none", "vCPU_hours": 0.58, "longest_run": "Our DFT code, r²SCANh relaxation (6 atoms, 5×5×5 k-mesh, 4 steps): 89 s on 16 vCPUs (AMD EPYC)"}], "the RPA": [{"method": "RPA", "program": "VASP 6.6.1", "structure_from": "r²SCAN", "qualified_as": {"formation energy": "from hcp Zr"}, "uncertainty_of_the_calculation": {"formation energy": 0.04, "cohesive energy": 0.18}, "notes": ["The RPA's orbitals, r²SCAN's and not PBEsol's, were chosen here partly because they matched measured energies and volumes slightly better, in tests that may have included this crystal."], "values": {"formation energy": -0.51, "cohesive energy": 5.38}, "minus_measured": {"formation energy": 0.04, "cohesive energy": -0.25}}]}, "without_a_value": [{"methods": ["AM05 in VASP"], "why": "It gave no result. The electrons did not reach self-consistency."}, {"methods": ["AFQMC on cohesion, on r²SCAN in our DFT code"], "why": "Our set-up doesn't run it: As it's set up here, AFQMC walks closed shells at one k-point, so it takes only an insulator without moments, and this crystal isn't one."}, {"methods": ["diffusion Monte Carlo on cohesion, on r²SCAN in our DFT code"], "why": "Our set-up doesn't run it: As it's set up here, diffusion Monte Carlo takes only an insulator without moments, and this crystal isn't one."}]}